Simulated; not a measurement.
{"formula": "CePO4", "space_group": "P2_1/c", "property": "cell", "units": {"volume": "Å³ per atom", "a": "Å", "b": "Å", "c": "Å", "β": "degrees"}, "notes": ["The measured volume is a single paper's, mostly at room temperature, and other papers' can differ from it by 1 or 2%.", "A calculated cell leaves out zero-point and thermal expansion, unless its method names them.", "The starting structure is a measured one from the Crystallography Open Database, with 24 atoms in the primitive cell.", "The ground states with a U are in r²SCAN+U (U = 1 eV on Ce).", "Each ground state has the lowest of a few collinear magnetic orders, which needn't be the real crystal's.", "The measured cell has been carried to the calculated one's setting, which needn't be its paper's.", "A method without structure_from relaxed the crystal itself. Its time sums all of its runs on this crystal, with any search of magnetic orders. A method with structure_from starts from that ground state, whose runs its time leaves out, and so does one with relaxed_again_from, which then relaxes the crystal by its own method. Runs on elements and free atoms, which many crystals share, are mostly left out too. Machines differ, so like runs' times can differ severalfold. K-points are counted before symmetry."], "notes_on_several_methods": [{"methods": ["LDA", "AM05", "PBEsol", "vdW-DF-cx"], "note": "The ground state's runs didn't search the filling of the open d or f shell, so a state of lower energy, perhaps with a gap, may have been missed."}], "measured": [{"quantity": "volume", "value": 12.48, "conditions": "at an unlisted temperature", "source": "Ni et al., American Mineralogist 80, 21, 1995; COD 9001648"}, {"quantity": "a", "value": 6.465, "conditions": "at an unlisted temperature", "source": "Ni et al., American Mineralogist 80, 21, 1995; COD 9001648"}, {"quantity": "b", "value": 7.016, "conditions": "at an unlisted temperature", "source": "Ni et al., American Mineralogist 80, 21, 1995; COD 9001648"}, {"quantity": "c", "value": 8.215, "conditions": "at an unlisted temperature", "source": "Ni et al., American Mineralogist 80, 21, 1995; COD 9001648"}, {"quantity": "β", "value": 126.52, "conditions": "at an unlisted temperature", "source": "Ni et al., American Mineralogist 80, 21, 1995; COD 9001648"}], "calculated": {"the local density approximation": [{"method": "LDA", "program": "our DFT code", "values": {"volume": 11.93, "a": 6.367, "b": 6.916, "c": 8.1, "β": 126.61}, "minus_measured": {"volume": -0.55, "a": -0.098, "b": -0.1, "c": -0.115, "β": 0.09}, "volume_above_measured_percent": -4.4, "magnetic_order": "ferromagnetic", "vCPU_hours": 7.0, "longest_run": "Our DFT code, LDA single point (48 atoms, 168 k-points, spin-polarised): 4.7 min on 16 vCPUs (AMD EPYC)"}], "GGAs": [{"method": "AM05", "program": "VASP 6.6.1", "values": {"volume": 12.46, "a": 6.432, "b": 7.022, "c": 8.184, "β": 125.98}, "minus_measured": {"volume": -0.02, "a": -0.033, "b": 0.006, "c": -0.031, "β": -0.54}, "volume_above_measured_percent": -0.1, "magnetic_order": "ferromagnetic, undecided"}, {"method": "BLYP", "program": "our DFT code", "values": {"volume": 13.36, "a": 6.593, "b": 7.174, "c": 8.348, "β": 125.7}, "minus_measured": {"volume": 0.88, "a": 0.128, "b": 0.158, "c": 0.133, "β": -0.82}, "volume_above_measured_percent": 7.1, "magnetic_order": "ferromagnetic, undecided", "vCPU_hours": 6.3, "longest_run": "Our DFT code, BLYP relaxation (24 atoms, 60 k-points, spin-polarised, 12 steps): 3.6 min on 16 vCPUs (AMD EPYC)"}, {"method": "PBE", "program": "our DFT code", "values": {"volume": 12.92, "a": 6.508, "b": 7.106, "c": 8.266, "β": 125.77}, "minus_measured": {"volume": 0.44, "a": 0.043, "b": 0.09, "c": 0.051, "β": -0.75}, "volume_above_measured_percent": 3.6, "magnetic_order": "ferromagnetic, undecided", "vCPU_hours": 5.3, "longest_run": "Our DFT code, PBE single point (24 atoms, 36 k-points, spin-polarised, light settings): 2.0 min on 4 vCPUs (AMD EPYC)"}, {"method": "PBEsol", "program": "our DFT code", "values": {"volume": 12.37, "a": 6.428, "b": 7.003, "c": 8.167, "β": 126.14}, "minus_measured": {"volume": -0.11, "a": -0.037, "b": -0.013, "c": -0.048, "β": -0.38}, "volume_above_measured_percent": -0.8, "magnetic_order": "ferromagnetic, undecided", "vCPU_hours": 7.0, "longest_run": "Our DFT code, PBEsol single point with band energies (24 atoms, 300 k-points, bands at 5 k-points, spin-polarised): 3.1 min on 16 vCPUs (Intel Xeon)"}, {"method": "revPBE", "program": "our DFT code", "values": {"volume": 13.28, "a": 6.542, "b": 7.171, "c": 8.331, "β": 125.35}, "minus_measured": {"volume": 0.8, "a": 0.077, "b": 0.155, "c": 0.116, "β": -1.17}, "volume_above_measured_percent": 6.5, "magnetic_order": "ferromagnetic, undecided", "vCPU_hours": 7.4, "longest_run": "Our DFT code, revPBE single point (48 atoms, 63 k-points, spin-polarised): 4.4 min on 16 vCPUs (Intel Xeon)"}, {"method": "RPBE", "program": "our DFT code", "values": {"volume": 13.42, "a": 6.553, "b": 7.194, "c": 8.359, "β": 125.19}, "minus_measured": {"volume": 0.94, "a": 0.088, "b": 0.178, "c": 0.144, "β": -1.33}, "volume_above_measured_percent": 7.5, "magnetic_order": "ferromagnetic, undecided", "vCPU_hours": 7.0, "longest_run": "Our DFT code, RPBE single point (24 atoms, 126 k-points, spin-polarised): 3.4 min on 16 vCPUs (Intel Xeon)"}], "GGAs with dispersion forces": [{"method": "optB86b-vdW", "program": "VASP 6.6.1", "values": {"volume": 12.55, "a": 6.473, "b": 7.032, "c": 8.219, "β": 126.39}, "minus_measured": {"volume": 0.07, "a": 0.008, "b": 0.016, "c": 0.004, "β": -0.13}, "volume_above_measured_percent": 0.6, "magnetic_order": "ferromagnetic, undecided"}, {"method": "optB88-vdW", "program": "VASP 6.6.1", "values": {"volume": 12.68, "a": 6.502, "b": 7.053, "c": 8.244, "β": 126.4}, "minus_measured": {"volume": 0.2, "a": 0.037, "b": 0.037, "c": 0.029, "β": -0.12}, "volume_above_measured_percent": 1.6, "magnetic_order": "ferromagnetic, undecided"}, {"method": "PBE+D3", "program": "our DFT code", "values": {"volume": 12.6, "a": 6.475, "b": 7.043, "c": 8.219, "β": 126.21}, "minus_measured": {"volume": 0.12, "a": 0.01, "b": 0.027, "c": 0.004, "β": -0.31}, "volume_above_measured_percent": 1.0, "magnetic_order": "ferromagnetic, undecided", "vCPU_hours": 6.0, "longest_run": "Our DFT code, PBE+D3 relaxation (24 atoms, 60 k-points, spin-polarised, 8 steps): 2.6 min on 16 vCPUs (Intel Xeon)"}, {"method": "rev-vdW-DF2", "program": "VASP 6.6.1", "values": {"volume": 12.58, "a": 6.48, "b": 7.037, "c": 8.223, "β": 126.36}, "minus_measured": {"volume": 0.1, "a": 0.015, "b": 0.021, "c": 0.008, "β": -0.16}, "volume_above_measured_percent": 0.8, "magnetic_order": "ferromagnetic, undecided"}, {"method": "revPBE+D3", "program": "our DFT code", "values": {"volume": 12.62, "a": 6.484, "b": 7.042, "c": 8.232, "β": 126.33}, "minus_measured": {"volume": 0.14, "a": 0.019, "b": 0.026, "c": 0.017, "β": -0.19}, "volume_above_measured_percent": 1.1, "magnetic_order": "ferromagnetic, undecided", "vCPU_hours": 7.8, "longest_run": "Our DFT code, revPBE+D3 single point (48 atoms, 72 k-points, spin-polarised): 6.0 min on 16 vCPUs (AMD EPYC)"}, {"method": "rVV10", "program": "VASP 6.6.1", "values": {"volume": 12.88, "a": 6.545, "b": 7.087, "c": 8.29, "β": 126.47}, "minus_measured": {"volume": 0.4, "a": 0.08, "b": 0.071, "c": 0.075, "β": -0.05}, "volume_above_measured_percent": 3.3, "magnetic_order": "ferromagnetic, undecided"}, {"method": "vdW-DF-cx", "program": "VASP 6.6.1", "values": {"volume": 12.43, "a": 6.449, "b": 7.011, "c": 8.196, "β": 126.41}, "minus_measured": {"volume": -0.05, "a": -0.016, "b": -0.005, "c": -0.019, "β": -0.11}, "volume_above_measured_percent": -0.4, "magnetic_order": "ferromagnetic, undecided"}, {"method": "vdW-DF3-opt2", "program": "VASP 6.6.1", "values": {"volume": 12.51, "a": 6.47, "b": 7.025, "c": 8.213, "β": 126.42}, "minus_measured": {"volume": 0.03, "a": 0.005, "b": 0.009, "c": -0.002, "β": -0.1}, "volume_above_measured_percent": 0.3, "magnetic_order": "ferromagnetic, undecided"}], "meta-GGAs": [{"method": "LAK", "program": "VASP 6.6.1", "values": {"volume": 12.84, "a": 6.523, "b": 7.086, "c": 8.271, "β": 126.31}, "minus_measured": {"volume": 0.36, "a": 0.058, "b": 0.07, "c": 0.056, "β": -0.21}, "volume_above_measured_percent": 2.9, "magnetic_order": "ferromagnetic, undecided"}, {"method": "MS2", "program": "VASP 6.6.1", "values": {"volume": 12.48, "a": 6.44, "b": 7.028, "c": 8.191, "β": 126.09}, "minus_measured": {"volume": 0.0, "a": -0.025, "b": 0.012, "c": -0.024, "β": -0.43}, "volume_above_measured_percent": 0.0, "magnetic_order": "ferromagnetic, undecided"}, {"method": "revTPSS", "program": "VASP 6.6.1", "values": {"volume": 12.59, "a": 6.459, "b": 7.049, "c": 8.223, "β": 126.17}, "minus_measured": {"volume": 0.11, "a": -0.006, "b": 0.033, "c": 0.008, "β": -0.35}, "volume_above_measured_percent": 0.9, "magnetic_order": "ferromagnetic, undecided"}, {"method": "r²SCAN", "program": "our DFT code", "values": {"volume": 12.59, "a": 6.475, "b": 7.045, "c": 8.216, "β": 126.25}, "minus_measured": {"volume": 0.11, "a": 0.01, "b": 0.029, "c": 0.001, "β": -0.27}, "volume_above_measured_percent": 0.9, "magnetic_order": "ferromagnetic, undecided", "vCPU_hours": 21, "longest_run": "Our DFT code, r²SCAN single point (24 atoms, 126 k-points, spin-polarised): 17 min on 16 vCPUs (Intel Xeon)"}, {"method": "r²SCAN+D3", "program": "our DFT code", "values": {"volume": 12.46, "a": 6.457, "b": 7.019, "c": 8.195, "β": 126.4}, "minus_measured": {"volume": -0.02, "a": -0.008, "b": 0.003, "c": -0.02, "β": -0.12}, "volume_above_measured_percent": -0.2, "magnetic_order": "ferromagnetic, undecided", "vCPU_hours": 89, "longest_run": "Our DFT code, r²SCAN+D3 relaxation (48 atoms, 72 k-points, spin-polarised, 6 steps): 57 min on 32 vCPUs (Intel Xeon)"}, {"method": "r²SCAN+D4", "program": "our DFT code", "values": {"volume": 12.48, "a": 6.46, "b": 7.022, "c": 8.198, "β": 126.37}, "minus_measured": {"volume": 0.0, "a": -0.005, "b": 0.006, "c": -0.017, "β": -0.15}, "volume_above_measured_percent": 0.0, "magnetic_order": "ferromagnetic, undecided", "vCPU_hours": 15, "longest_run": "Our DFT code, r²SCAN+D4 relaxation (24 atoms, 60 k-points, spin-polarised, 7 steps): 9.1 min on 16 vCPUs (Intel Xeon)"}, {"method": "r²SCAN+rVV10", "program": "our DFT code", "values": {"volume": 12.44, "a": 6.457, "b": 7.014, "c": 8.196, "β": 126.47}, "minus_measured": {"volume": -0.04, "a": -0.008, "b": -0.002, "c": -0.019, "β": -0.05}, "volume_above_measured_percent": -0.3, "magnetic_order": "ferromagnetic, undecided", "vCPU_hours": 42, "longest_run": "Our DFT code, r²SCAN+rVV10 single point (48 atoms, 72 k-points, spin-polarised): 26 min on 32 vCPUs (Intel Xeon)"}, {"method": "SCAN", "program": "VASP 6.6.1", "values": {"volume": 12.5, "a": 6.454, "b": 7.031, "c": 8.183, "β": 126.1}, "minus_measured": {"volume": 0.02, "a": -0.011, "b": 0.015, "c": -0.032, "β": -0.42}, "volume_above_measured_percent": 0.2, "magnetic_order": "antiferromagnetic, undecided"}], "functionals with a Hubbard U": [{"method": "r²SCAN+U", "program": "our DFT code", "values": {"volume": 12.62, "a": 6.478, "b": 7.049, "c": 8.223, "β": 126.26}, "minus_measured": {"volume": 0.14, "a": 0.013, "b": 0.033, "c": 0.008, "β": -0.26}, "volume_above_measured_percent": 1.1, "magnetic_order": "ferromagnetic, undecided", "vCPU_hours": 6.4, "longest_run": "Our DFT code, r²SCAN+U search for the lowest filling of the orbitals (24 atoms, 8 k-points, spin-polarised, light settings): 4.6 min on 4 vCPUs (AMD EPYC)"}, {"method": "r²SCAN+U, at 300 K with vibrations", "program": "Our DFT code; the learned potential PET-OMat", "structure_from": "r²SCAN+U", "calculation": "quasi-harmonic phonons", "magnetic_order_of_its_ground_state": "ferromagnetic, undecided", "notes": ["Learned potentials only chose its wavevectors and screened its stability."], "values": {"volume": 12.75}, "details": {"volume": "and 12.62 without them"}, "minus_measured": {"volume": 0.27}, "vCPU_hours": 414, "longest_run": "Our DFT code, r²SCAN+U single point (48 atoms, 48 k-points, spin-polarised): 19 min on 16 vCPUs (Intel Xeon)"}], "hybrid functionals": [{"method": "B3LYP", "program": "our DFT code", "values": {"volume": 12.98, "a": 6.539, "b": 7.109, "c": 8.274, "β": 125.89}, "minus_measured": {"volume": 0.5, "a": 0.074, "b": 0.093, "c": 0.059, "β": -0.63}, "volume_above_measured_percent": 4.1, "magnetic_order": "ferromagnetic, undecided", "vCPU_hours": 155, "longest_run": "Our DFT code, B3LYP relaxation (48 atoms, 12 k-points, spin-polarised, 8 steps): 2.5 h on 32 vCPUs (Intel Xeon)"}, {"method": "HSE06", "program": "our DFT code", "values": {"volume": 12.62, "a": 6.463, "b": 7.052, "c": 8.203, "β": 125.9}, "minus_measured": {"volume": 0.14, "a": -0.002, "b": 0.036, "c": -0.012, "β": -0.62}, "volume_above_measured_percent": 1.1, "magnetic_order": "ferromagnetic, undecided", "vCPU_hours": 127, "longest_run": "Our DFT code, HSE06 relaxation (48 atoms, 12 k-points, spin-polarised, 6 steps): 83 min on 32 vCPUs (Intel Xeon)"}, {"method": "HSE06+D3", "program": "our DFT code", "values": {"volume": 12.27, "a": 6.422, "b": 6.985, "c": 8.149, "β": 126.34}, "minus_measured": {"volume": -0.21, "a": -0.043, "b": -0.031, "c": -0.066, "β": -0.18}, "volume_above_measured_percent": -1.7, "magnetic_order": "ferromagnetic", "vCPU_hours": 385, "longest_run": "Our DFT code, HSE06+D3 relaxation (48 atoms, 12 k-points, spin-polarised, 7 steps): 7.9 h on 32 vCPUs (Intel Xeon)"}, {"method": "HSEsol", "program": "our DFT code", "values": {"volume": 12.26, "a": 6.41, "b": 6.985, "c": 8.135, "β": 126.13}, "minus_measured": {"volume": -0.22, "a": -0.055, "b": -0.031, "c": -0.08, "β": -0.39}, "volume_above_measured_percent": -1.8, "magnetic_order": "ferromagnetic, undecided", "vCPU_hours": 144, "longest_run": "Our DFT code, HSEsol relaxation (48 atoms, 12 k-points, spin-polarised, 7 steps): 1.9 h on 32 vCPUs (Intel Xeon)"}, {"method": "PBE0", "program": "our DFT code", "values": {"volume": 12.61, "a": 6.464, "b": 7.049, "c": 8.202, "β": 125.94}, "minus_measured": {"volume": 0.13, "a": -0.001, "b": 0.033, "c": -0.013, "β": -0.58}, "volume_above_measured_percent": 1.0, "magnetic_order": "ferromagnetic, undecided", "vCPU_hours": 146, "longest_run": "Our DFT code, PBE0 relaxation (48 atoms, 12 k-points, spin-polarised, 6 steps): 2.1 h on 32 vCPUs (Intel Xeon)"}, {"method": "r²SCAN0", "program": "our DFT code", "values": {"volume": 12.44, "a": 6.449, "b": 7.016, "c": 8.184, "β": 126.27}, "minus_measured": {"volume": -0.04, "a": -0.016, "b": 0.0, "c": -0.031, "β": -0.25}, "volume_above_measured_percent": -0.3, "magnetic_order": "ferromagnetic, undecided", "vCPU_hours": 131, "longest_run": "Our DFT code, r²SCAN0 relaxation (48 atoms, 12 k-points, spin-polarised, 6 steps): 1.8 h on 32 vCPUs (Intel Xeon)"}, {"method": "r²SCANh", "program": "our DFT code", "values": {"volume": 12.53, "a": 6.465, "b": 7.033, "c": 8.204, "β": 126.27}, "minus_measured": {"volume": 0.05, "a": 0.0, "b": 0.017, "c": -0.011, "β": -0.25}, "volume_above_measured_percent": 0.4, "magnetic_order": "ferromagnetic, undecided", "vCPU_hours": 93, "longest_run": "Our DFT code, r²SCANh relaxation (48 atoms, 12 k-points, spin-polarised, 5 steps): 56 min on 32 vCPUs (Intel Xeon)"}]}, "without_a_value": [{"methods": ["vdW-DF2 in VASP", "r²SCAN in VASP"], "why": "It gave no result. The electrons settled in another state when the bands were calculated."}, {"methods": ["OFR2 in VASP"], "why": "Our set-up doesn't run it."}, {"methods": ["AFQMC on the volume"], "why": "Our set-up doesn't run it: As it's set up here, AFQMC walks closed shells at one k-point, so it takes only an insulator without moments, and this crystal isn't one."}]}